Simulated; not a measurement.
{"formula": "GdIr2", "space_group": "Fd-3m", "property": "magnetic order and moments", "units": {"net spin moment": "μB per formula unit"}, "notes": ["A measured moment includes the orbital part, which a calculation without spin–orbit coupling leaves out.", "The measured volume is a single paper's, mostly at room temperature, and other papers' can differ from it by 1 or 2%.", "The starting structure is a measured one from the Crystallography Open Database, with 6 atoms in the primitive cell.", "Each ground state has the lowest of a few collinear magnetic orders, which needn't be the real crystal's.", "A method without structure_from relaxed the crystal itself. Its time sums all of its runs on this crystal, with any search of magnetic orders. A method with structure_from starts from that ground state, whose runs its time leaves out, and so does one with relaxed_again_from, which then relaxes the crystal by its own method. Runs on elements and free atoms, which many crystals share, are mostly left out too. Machines differ, so like runs' times can differ severalfold. K-points are counted before symmetry."], "measured": [{"quantity": "net moment", "value": 7, "conditions": "roughly, by magnetic measurements", "source": "Tari et al., Journal of the Less-Common Metals, 1981"}], "calculated": {"the local density approximation": [{"method": "LDA, of the spins alone", "program": "our DFT code", "values": {"net spin moment": 7.01}, "minus_measured": {"net spin moment": 0.01}, "volume_above_measured_percent": -3.5, "magnetic_order": "ferromagnetic", "vCPU_hours": 0.22, "longest_run": "Our DFT code, LDA single point (12 atoms, 216 k-points, spin-polarised, light settings): 25 s on 4 vCPUs (AMD EPYC)"}], "GGAs": [{"method": "AM05, of the spins alone", "program": "VASP 6.6.1", "values": {"net spin moment": 7.02}, "minus_measured": {"net spin moment": 0.02}, "volume_above_measured_percent": -2.0, "magnetic_order": "ferromagnetic, undecided"}, {"method": "BLYP, of the spins alone", "program": "our DFT code", "values": {"net spin moment": 7.0}, "minus_measured": {"net spin moment": 0.0}, "volume_above_measured_percent": 7.4, "magnetic_order": "ferromagnetic, undecided", "vCPU_hours": 0.36, "longest_run": "Our DFT code, BLYP single point (12 atoms, 216 k-points, spin-polarised, light settings): 46 s on 4 vCPUs (AMD EPYC)"}, {"method": "PBE, of the spins alone", "program": "VASP 6.6.1", "values": {"net spin moment": 7.02}, "minus_measured": {"net spin moment": 0.02}, "volume_above_measured_percent": 2.4, "magnetic_order": "ferromagnetic, undecided"}, {"method": "PBE, of the spins alone", "program": "our DFT code", "values": {"net spin moment": 7.02}, "minus_measured": {"net spin moment": 0.02}, "volume_above_measured_percent": 2.3, "magnetic_order": "ferromagnetic", "vCPU_hours": 0.52, "longest_run": "Our DFT code, PBE single point (12 atoms, 512 k-points, spin-polarised): 55 s on 16 vCPUs (Intel Xeon)"}, {"method": "PBEsol, of the spins alone", "program": "our DFT code", "values": {"net spin moment": 7.02}, "minus_measured": {"net spin moment": 0.02}, "volume_above_measured_percent": -1.5, "magnetic_order": "ferromagnetic", "vCPU_hours": 0.21, "longest_run": "Our DFT code, PBEsol single point (12 atoms, 216 k-points, spin-polarised, light settings): 27 s on 4 vCPUs (AMD EPYC)"}, {"method": "PBEsol, of the spins alone", "program": "VASP 6.6.1", "values": {"net spin moment": 7.02}, "minus_measured": {"net spin moment": 0.02}, "volume_above_measured_percent": -1.5, "magnetic_order": "ferromagnetic"}, {"method": "revPBE, of the spins alone", "program": "our DFT code", "values": {"net spin moment": 7.01}, "minus_measured": {"net spin moment": 0.01}, "volume_above_measured_percent": 3.6, "magnetic_order": "ferromagnetic", "vCPU_hours": 0.27, "longest_run": "Our DFT code, revPBE single point (12 atoms, 216 k-points, spin-polarised, light settings): 40 s on 4 vCPUs (AMD EPYC)"}, {"method": "RPBE, of the spins alone", "program": "our DFT code", "values": {"net spin moment": 7.01}, "minus_measured": {"net spin moment": 0.01}, "volume_above_measured_percent": 4.1, "magnetic_order": "ferromagnetic", "vCPU_hours": 0.47, "longest_run": "Our DFT code, RPBE single point (12 atoms, 512 k-points, spin-polarised): 48 s on 16 vCPUs (AMD EPYC)"}], "GGAs with dispersion forces": [{"method": "BEEF-vdW, of the spins alone", "program": "VASP 6.6.1", "values": {"net spin moment": 7.02}, "minus_measured": {"net spin moment": 0.02}, "volume_above_measured_percent": 3.7, "magnetic_order": "ferromagnetic, undecided"}, {"method": "optB86b-vdW, of the spins alone", "program": "VASP 6.6.1", "values": {"net spin moment": 7.02}, "minus_measured": {"net spin moment": 0.02}, "volume_above_measured_percent": 0.5, "magnetic_order": "ferromagnetic, undecided"}, {"method": "optB88-vdW, of the spins alone", "program": "VASP 6.6.1", "values": {"net spin moment": 7.02}, "minus_measured": {"net spin moment": 0.02}, "volume_above_measured_percent": 2.4, "magnetic_order": "ferromagnetic, undecided"}, {"method": "PBE+D3, of the spins alone", "program": "our DFT code", "values": {"net spin moment": 7.02}, "minus_measured": {"net spin moment": 0.02}, "volume_above_measured_percent": -0.7, "magnetic_order": "ferromagnetic", "vCPU_hours": 0.37, "longest_run": "Our DFT code, PBE+D3 single point (12 atoms, 216 k-points, spin-polarised, light settings): 49 s on 4 vCPUs (AMD EPYC)"}, {"method": "rev-vdW-DF2, of the spins alone", "program": "VASP 6.6.1", "values": {"net spin moment": 7.02}, "minus_measured": {"net spin moment": 0.02}, "volume_above_measured_percent": 0.7, "magnetic_order": "ferromagnetic, undecided"}, {"method": "revPBE+D3, of the spins alone", "program": "our DFT code", "values": {"net spin moment": 7.02}, "minus_measured": {"net spin moment": 0.02}, "volume_above_measured_percent": -2.0, "magnetic_order": "ferromagnetic", "vCPU_hours": 0.34, "longest_run": "Our DFT code, revPBE+D3 single point (12 atoms, 216 k-points, spin-polarised, light settings): 51 s on 4 vCPUs (AMD EPYC)"}, {"method": "rVV10, of the spins alone", "program": "VASP 6.6.1", "values": {"net spin moment": 7.02}, "minus_measured": {"net spin moment": 0.02}, "volume_above_measured_percent": 5.2, "magnetic_order": "ferromagnetic"}, {"method": "vdW-DF-cx, of the spins alone", "program": "VASP 6.6.1", "values": {"net spin moment": 7.02}, "minus_measured": {"net spin moment": 0.02}, "volume_above_measured_percent": -0.9, "magnetic_order": "ferromagnetic, undecided"}, {"method": "vdW-DF2, of the spins alone", "program": "VASP 6.6.1", "values": {"net spin moment": 7.01}, "minus_measured": {"net spin moment": 0.01}, "volume_above_measured_percent": 11.1, "magnetic_order": "ferromagnetic, undecided"}, {"method": "vdW-DF3-opt2, of the spins alone", "program": "VASP 6.6.1", "values": {"net spin moment": 7.02}, "minus_measured": {"net spin moment": 0.02}, "volume_above_measured_percent": 0.4, "magnetic_order": "ferromagnetic, undecided"}], "meta-GGAs": [{"method": "LAK, of the spins alone", "program": "VASP 6.6.1", "values": {"net spin moment": 7.0}, "minus_measured": {"net spin moment": 0.0}, "volume_above_measured_percent": 3.8, "magnetic_order": "ferromagnetic"}, {"method": "r²SCAN+D3, of the spins alone", "program": "our DFT code", "values": {"net spin moment": 7.05}, "minus_measured": {"net spin moment": 0.05}, "volume_above_measured_percent": -0.7, "magnetic_order": "ferromagnetic", "vCPU_hours": 0.56, "longest_run": "Our DFT code, r²SCAN+D3 single point (12 atoms, 216 k-points, spin-polarised, light settings): 46 s on 16 vCPUs (Intel Xeon)"}, {"method": "r²SCAN+D4, of the spins alone", "program": "our DFT code", "values": {"net spin moment": 7.05}, "minus_measured": {"net spin moment": 0.05}, "volume_above_measured_percent": -0.3, "magnetic_order": "ferromagnetic", "vCPU_hours": 0.49, "longest_run": "Our DFT code, r²SCAN+D4 single point (12 atoms, 256 k-points, spin-polarised, light settings): 47 s on 4 vCPUs (AMD EPYC)"}, {"method": "r²SCAN+rVV10, of the spins alone", "program": "our DFT code", "values": {"net spin moment": 7.05}, "minus_measured": {"net spin moment": 0.05}, "volume_above_measured_percent": -0.5, "magnetic_order": "ferromagnetic", "vCPU_hours": 0.52, "longest_run": "Our DFT code, r²SCAN+rVV10 single point (24 atoms, 108 k-points, spin-polarised, light settings): 32 s on 16 vCPUs (Intel Xeon)"}, {"method": "r²SCAN, of the spins alone", "program": "our DFT code", "values": {"net spin moment": 7.05}, "minus_measured": {"net spin moment": 0.05}, "volume_above_measured_percent": 0.6, "magnetic_order": "ferromagnetic", "vCPU_hours": 0.79, "longest_run": "Our DFT code, r²SCAN single point (24 atoms, 108 k-points, spin-polarised, light settings): 85 s on 16 vCPUs (Intel Xeon)"}, {"method": "r²SCAN, of the spins alone", "program": "VASP 6.6.1", "values": {"net spin moment": 7.05}, "minus_measured": {"net spin moment": 0.05}, "volume_above_measured_percent": 0.6, "magnetic_order": "ferromagnetic"}, {"method": "r²SCAN, of the spins alone", "program": "ABINIT 10.8.3", "values": {"net spin moment": 7.05}, "minus_measured": {"net spin moment": 0.05}, "volume_above_measured_percent": 1.2, "magnetic_order": "ferromagnetic"}], "hybrid functionals": [{"method": "B3LYP, of the spins alone", "program": "our DFT code", "values": {"net spin moment": 7.04}, "minus_measured": {"net spin moment": 0.04}, "volume_above_measured_percent": 4.4, "magnetic_order": "ferromagnetic, undecided", "vCPU_hours": 6.9, "longest_run": "Our DFT code, B3LYP relaxation (12 atoms, 64 k-points, spin-polarised, 5 steps): 13 min on 16 vCPUs (Intel Xeon)"}, {"method": "HSE06+D3, of the spins alone", "program": "our DFT code", "values": {"net spin moment": 7.09}, "minus_measured": {"net spin moment": 0.09}, "volume_above_measured_percent": -4.0, "magnetic_order": "ferromagnetic, undecided", "vCPU_hours": 12, "longest_run": "Our DFT code, HSE06+D3 relaxation (12 atoms, 64 k-points, spin-polarised, 5 steps): 28 min on 16 vCPUs (Intel Xeon)"}, {"method": "HSE06, of the spins alone", "program": "our DFT code", "values": {"net spin moment": 7.08}, "minus_measured": {"net spin moment": 0.08}, "volume_above_measured_percent": 0.0, "magnetic_order": "ferromagnetic, undecided", "vCPU_hours": 7.6, "longest_run": "Our DFT code, HSE06 relaxation (12 atoms, 64 k-points, spin-polarised, 4 steps): 13 min on 16 vCPUs (Intel Xeon)"}, {"method": "HSEsol, of the spins alone", "program": "our DFT code", "values": {"net spin moment": 7.09}, "minus_measured": {"net spin moment": 0.09}, "volume_above_measured_percent": -2.3, "magnetic_order": "ferromagnetic, undecided", "vCPU_hours": 7.9, "longest_run": "Our DFT code, HSEsol relaxation (12 atoms, 64 k-points, spin-polarised, 5 steps): 14 min on 16 vCPUs (Intel Xeon)"}, {"method": "PBE0, of the spins alone", "program": "our DFT code", "values": {"net spin moment": 7.13}, "minus_measured": {"net spin moment": 0.13}, "volume_above_measured_percent": 0.1, "magnetic_order": "ferromagnetic, undecided", "vCPU_hours": 7.6, "longest_run": "Our DFT code, PBE0 relaxation (12 atoms, 64 k-points, spin-polarised, 4 steps): 12 min on 16 vCPUs (Intel Xeon)"}, {"method": "r²SCAN0, of the spins alone", "program": "our DFT code", "values": {"net spin moment": 7.13}, "minus_measured": {"net spin moment": 0.13}, "volume_above_measured_percent": -0.8, "magnetic_order": "ferromagnetic, undecided", "vCPU_hours": 10, "longest_run": "Our DFT code, r²SCAN0 relaxation (12 atoms, 64 k-points, spin-polarised, 5 steps): 19 min on 16 vCPUs (Intel Xeon)"}, {"method": "r²SCANh, of the spins alone", "program": "our DFT code", "values": {"net spin moment": 7.11}, "minus_measured": {"net spin moment": 0.11}, "volume_above_measured_percent": 0.1, "magnetic_order": "ferromagnetic, undecided", "vCPU_hours": 4.6, "longest_run": "Our DFT code, r²SCANh relaxation (12 atoms, 64 k-points, spin-polarised, 4 steps): 6.8 min on 16 vCPUs (AMD EPYC)"}]}, "without_a_value": [{"methods": ["SCAN in VASP"], "why": "Our set-up doesn't run it."}, {"methods": ["revTPSS in VASP"], "why": "Our set-up doesn't run it."}, {"methods": ["MS2 in VASP"], "why": "Our set-up doesn't run it."}, {"methods": ["r²SCAN-L in VASP"], "why": "Our set-up doesn't run it."}, {"methods": ["OFR2 in VASP"], "why": "Our set-up doesn't run it."}]}